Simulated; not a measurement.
{"formula": "CuAl2", "space_group": "I4/mcm", "property": "stiffness", "units": {"bulk modulus": "GPa", "isotropic Young's modulus": "GPa"}, "notes": ["Crystals usually soften as they warm, so a modulus that is measured at room temperature tends to lie below the true one at 0 K.", "The starting structure is a measured one from the Crystallography Open Database, with 6 atoms in the primitive cell.", "A method without structure_from relaxed the crystal itself. Its time sums all of its runs on this crystal, with any search of magnetic orders. A method with structure_from starts from that ground state, whose runs its time leaves out, and so does one with relaxed_again_from, which then relaxes the crystal by its own method. Runs on elements and free atoms, which many crystals share, are mostly left out too. Machines differ, so like runs' times can differ severalfold. K-points are counted before symmetry."], "notes_on_several_methods": [{"methods": ["HSE06", "HSE06+D3", "HSEsol", "r²SCAN0", "r²SCANh"], "note": "Those differ slightly, which adds to the error of any difference between the runs, and can by itself fail a check."}], "measured": [{"quantity": "bulk modulus", "value": 117, "conditions": "give or take 13, from an equation of state", "source": "quoted by Linnemann et al., arXiv:2407.17136, 2024"}, {"quantity": "isotropic Young's modulus", "value": 109.9, "conditions": "at 4.2 K, from elastic constants by pulse-echo overlap, on a single crystal", "source": "quoted by Andre et al., arXiv:2112.06516, 2021"}], "calculated": {"learned potentials": [{"method": "PET-MAD, Reuss's bound at 300 K, on a structure that the potential relaxed and DFT didn't", "program": "the learned potential PET-MAD", "relaxed_again_from": "r²SCAN", "calculation": "quasi-harmonic phonons in a learned potential", "values": {"bulk modulus": 106}, "details": {"bulk modulus": "and 109.5 at 0 K without vibrations"}, "minus_measured": {"bulk modulus": -11}, "vCPU_hours": 0.083, "longest_run": "The learned potential PET-MAD, relaxation, and quasi-harmonic phonons in supercells (6-atom unit cell): 67 s on 4 vCPUs (AMD EPYC)"}, {"method": "PET-OMAD, Reuss's bound at 300 K, on a structure that the potential relaxed and DFT didn't", "program": "the learned potential PET-OMAD", "relaxed_again_from": "r²SCAN", "calculation": "quasi-harmonic phonons in a learned potential", "values": {"bulk modulus": 91.3}, "details": {"bulk modulus": "and 101.5 at 0 K without vibrations"}, "minus_measured": {"bulk modulus": -25.7}, "vCPU_hours": 0.051, "longest_run": "The learned potential PET-OMAD, relaxation, and quasi-harmonic phonons in supercells (6-atom unit cell): 41 s on 4 vCPUs (AMD EPYC)"}, {"method": "PET-OMat, Reuss's bound at 300 K, on a structure that the potential relaxed and DFT didn't", "program": "the learned potential PET-OMat", "relaxed_again_from": "r²SCAN", "calculation": "quasi-harmonic phonons in a learned potential", "values": {"bulk modulus": 91.2}, "details": {"bulk modulus": "and 94.1 at 0 K without vibrations"}, "minus_measured": {"bulk modulus": -25.8}, "vCPU_hours": 0.053, "longest_run": "The learned potential PET-OMat, relaxation, and quasi-harmonic phonons in supercells (6-atom unit cell): 42 s on 4 vCPUs (AMD EPYC)"}], "the local density approximation": [{"method": "LDA", "program": "our DFT code", "structure_from": "LDA", "calculation": "small strains", "values": {"bulk modulus": 116, "isotropic Young's modulus": 121}, "minus_measured": {"bulk modulus": -1, "isotropic Young's modulus": 11}, "vCPU_hours": 0.41, "longest_run": "Our DFT code, LDA relaxation in a fixed cell for the elastic constants (6 atoms, 14×14×14 k-mesh, 3 steps): 34 s on 16 vCPUs (Intel Xeon)"}], "GGAs": [{"method": "AM05", "program": "VASP 6.6.1", "structure_from": "AM05", "calculation": "small strains", "values": {"bulk modulus": 111, "isotropic Young's modulus": 121}, "minus_measured": {"bulk modulus": -6, "isotropic Young's modulus": 11}}, {"method": "BLYP", "program": "our DFT code", "structure_from": "BLYP", "calculation": "small strains", "values": {"bulk modulus": 80.5, "isotropic Young's modulus": 73.3}, "minus_measured": {"bulk modulus": -36.5, "isotropic Young's modulus": -36.6}, "vCPU_hours": 0.52, "longest_run": "Our DFT code, BLYP relaxation in a fixed cell for the elastic constants (6 atoms, 14×14×14 k-mesh, 3 steps): 44 s on 16 vCPUs (Intel Xeon)"}, {"method": "PBE", "program": "our DFT code", "structure_from": "PBE", "calculation": "small strains", "values": {"bulk modulus": 100, "isotropic Young's modulus": 103}, "minus_measured": {"bulk modulus": -17, "isotropic Young's modulus": -7}, "vCPU_hours": 0.38, "longest_run": "Our DFT code, PBE relaxation in a fixed cell for the elastic constants (6 atoms, 14×14×14 k-mesh, 4 steps): 48 s on 16 vCPUs (Intel Xeon)"}, {"method": "PBEsol", "program": "our DFT code", "structure_from": "PBEsol", "calculation": "small strains", "values": {"bulk modulus": 110, "isotropic Young's modulus": 116}, "minus_measured": {"bulk modulus": -7, "isotropic Young's modulus": 6}, "vCPU_hours": 0.25, "longest_run": "Our DFT code, PBEsol relaxation in a fixed cell for the elastic constants (6 atoms, 14×14×14 k-mesh, 4 steps): 18 s on 16 vCPUs (AMD EPYC)"}, {"method": "PBEsol, Reuss's bound at 300 K, on the crystal relaxed again in that", "program": "Our DFT code; the learned potential PET-OMAD; the learned potential PET-MAD; the learned potential PET-OMat", "relaxed_again_from": "r²SCAN", "calculation": "quasi-harmonic phonons", "notes": ["Learned potentials only chose its wavevectors and screened its stability."], "values": {"bulk modulus": 103}, "details": {"bulk modulus": "and 109.0 at 0 K without vibrations"}, "minus_measured": {"bulk modulus": -14}, "vCPU_hours": 0.4, "longest_run": "Our DFT code, PBEsol single point (12 atoms, 168 k-points): 15 s on 4 vCPUs (Intel Xeon)"}, {"method": "revPBE", "program": "our DFT code", "structure_from": "revPBE", "calculation": "small strains", "values": {"bulk modulus": 96.1, "isotropic Young's modulus": 98.4}, "minus_measured": {"bulk modulus": -20.9, "isotropic Young's modulus": -11.5}, "vCPU_hours": 0.23, "longest_run": "Our DFT code, revPBE relaxation in a fixed cell for the elastic constants (6 atoms, 14×14×14 k-mesh, 4 steps): 18 s on 16 vCPUs (AMD EPYC)"}, {"method": "RPBE", "program": "our DFT code", "structure_from": "RPBE", "calculation": "small strains", "values": {"bulk modulus": 94.7, "isotropic Young's modulus": 96.8}, "minus_measured": {"bulk modulus": -22.3, "isotropic Young's modulus": -13.1}, "vCPU_hours": 0.27, "longest_run": "Our DFT code, RPBE relaxation in a fixed cell for the elastic constants (6 atoms, 14×14×14 k-mesh, 4 steps): 25 s on 16 vCPUs (Intel Xeon)"}], "GGAs with dispersion forces": [{"method": "BEEF-vdW", "program": "VASP 6.6.1", "structure_from": "BEEF-vdW", "calculation": "small strains", "values": {"bulk modulus": 97.3, "isotropic Young's modulus": 99.6}, "minus_measured": {"bulk modulus": -19.7, "isotropic Young's modulus": -10.3}}, {"method": "optB86b-vdW", "program": "VASP 6.6.1", "structure_from": "optB86b-vdW", "calculation": "small strains", "values": {"bulk modulus": 101, "isotropic Young's modulus": 106}, "minus_measured": {"bulk modulus": -16, "isotropic Young's modulus": -4}}, {"method": "optB88-vdW", "program": "VASP 6.6.1", "structure_from": "optB88-vdW", "calculation": "small strains", "values": {"bulk modulus": 94.0, "isotropic Young's modulus": 95.6}, "minus_measured": {"bulk modulus": -23.0, "isotropic Young's modulus": -14.3}}, {"method": "PBE+D3", "program": "our DFT code", "structure_from": "PBE+D3", "calculation": "small strains", "values": {"bulk modulus": 112, "isotropic Young's modulus": 118}, "minus_measured": {"bulk modulus": -5, "isotropic Young's modulus": 8}, "vCPU_hours": 0.23, "longest_run": "Our DFT code, PBE+D3 relaxation in a fixed cell for the elastic constants (6 atoms, 14×14×14 k-mesh, 4 steps): 15 s on 16 vCPUs (AMD EPYC)"}, {"method": "rev-vdW-DF2", "program": "VASP 6.6.1", "structure_from": "rev-vdW-DF2", "calculation": "small strains", "values": {"bulk modulus": 99.3, "isotropic Young's modulus": 104}, "minus_measured": {"bulk modulus": -17.7, "isotropic Young's modulus": -6}}, {"method": "revPBE+D3", "program": "our DFT code", "structure_from": "revPBE+D3", "calculation": "small strains", "values": {"bulk modulus": 118, "isotropic Young's modulus": 127}, "minus_measured": {"bulk modulus": 1, "isotropic Young's modulus": 17}, "vCPU_hours": 0.39, "longest_run": "Our DFT code, revPBE+D3 relaxation in a fixed cell for the elastic constants (6 atoms, 14×14×14 k-mesh, 5 steps): 38 s on 16 vCPUs (AMD EPYC)"}, {"method": "rVV10", "program": "VASP 6.6.1", "structure_from": "rVV10", "calculation": "small strains", "values": {"bulk modulus": 97.7, "isotropic Young's modulus": 98.2}, "minus_measured": {"bulk modulus": -19.3, "isotropic Young's modulus": -11.7}}, {"method": "vdW-DF-cx", "program": "VASP 6.6.1", "structure_from": "vdW-DF-cx", "calculation": "small strains", "values": {"bulk modulus": 105, "isotropic Young's modulus": 112}, "minus_measured": {"bulk modulus": -12, "isotropic Young's modulus": 2}}, {"method": "vdW-DF2", "program": "VASP 6.6.1", "structure_from": "vdW-DF2", "calculation": "small strains", "values": {"bulk modulus": 75.1, "isotropic Young's modulus": 69.1}, "minus_measured": {"bulk modulus": -41.9, "isotropic Young's modulus": -40.8}}, {"method": "vdW-DF3-opt2", "program": "VASP 6.6.1", "structure_from": "vdW-DF3-opt2", "calculation": "small strains", "values": {"bulk modulus": 100, "isotropic Young's modulus": 105}, "minus_measured": {"bulk modulus": -17, "isotropic Young's modulus": -5}}], "meta-GGAs": [{"method": "LAK", "program": "VASP 6.6.1", "structure_from": "LAK", "calculation": "small strains", "values": {"bulk modulus": 111, "isotropic Young's modulus": 114}, "minus_measured": {"bulk modulus": -6, "isotropic Young's modulus": 4}}, {"method": "MS2", "program": "VASP 6.6.1", "structure_from": "MS2", "calculation": "small strains", "values": {"bulk modulus": 111, "isotropic Young's modulus": 127}, "minus_measured": {"bulk modulus": -6, "isotropic Young's modulus": 17}}, {"method": "OFR2", "program": "VASP 6.6.1", "structure_from": "OFR2", "calculation": "small strains", "values": {"bulk modulus": 110, "isotropic Young's modulus": 109}, "minus_measured": {"bulk modulus": -7, "isotropic Young's modulus": -1}}, {"method": "revTPSS", "program": "VASP 6.6.1", "structure_from": "revTPSS", "calculation": "small strains", "values": {"bulk modulus": 112, "isotropic Young's modulus": 123}, "minus_measured": {"bulk modulus": -5, "isotropic Young's modulus": 13}}, {"method": "r²SCAN", "program": "our DFT code", "structure_from": "r²SCAN", "calculation": "small strains", "values": {"bulk modulus": 114, "isotropic Young's modulus": 116}, "minus_measured": {"bulk modulus": -3, "isotropic Young's modulus": 6}, "vCPU_hours": 0.82, "longest_run": "Our DFT code, r²SCAN relaxation in a fixed cell for the elastic constants (6 atoms, 14×14×14 k-mesh, 4 steps): 87 s on 16 vCPUs (Intel Xeon)"}, {"method": "r²SCAN", "program": "VASP 6.6.1", "structure_from": "r²SCAN", "calculation": "small strains", "values": {"bulk modulus": 115, "isotropic Young's modulus": 118}, "minus_measured": {"bulk modulus": -2, "isotropic Young's modulus": 8}}, {"method": "r²SCAN+D3", "program": "our DFT code", "structure_from": "r²SCAN+D3", "calculation": "small strains", "values": {"bulk modulus": 120, "isotropic Young's modulus": 124}, "minus_measured": {"bulk modulus": 3, "isotropic Young's modulus": 14}, "vCPU_hours": 0.47, "longest_run": "Our DFT code, r²SCAN+D3 relaxation in a fixed cell for the elastic constants (6 atoms, 14×14×14 k-mesh, 4 steps): 48 s on 16 vCPUs (AMD EPYC)"}, {"method": "r²SCAN+D4", "program": "our DFT code", "structure_from": "r²SCAN+D4", "calculation": "small strains", "values": {"bulk modulus": 119, "isotropic Young's modulus": 121}, "minus_measured": {"bulk modulus": 2, "isotropic Young's modulus": 11}, "vCPU_hours": 0.69, "longest_run": "Our DFT code, r²SCAN+D4 relaxation in a fixed cell for the elastic constants (6 atoms, 14×14×14 k-mesh, 4 steps): 77 s on 16 vCPUs (Intel Xeon)"}, {"method": "r²SCAN+rVV10", "program": "our DFT code", "structure_from": "r²SCAN+rVV10", "calculation": "small strains", "values": {"bulk modulus": 117, "isotropic Young's modulus": 119}, "minus_measured": {"bulk modulus": 0, "isotropic Young's modulus": 9}, "vCPU_hours": 0.62, "longest_run": "Our DFT code, r²SCAN+rVV10 relaxation in a fixed cell for the elastic constants (6 atoms, 14×14×14 k-mesh, 4 steps): 59 s on 16 vCPUs (AMD EPYC)"}, {"method": "r²SCAN, Reuss's bound at 300 K", "program": "Our DFT code; the learned potential PET-OMAD; the learned potential PET-MAD; the learned potential PET-OMat", "structure_from": "r²SCAN", "calculation": "quasi-harmonic phonons", "notes": ["Learned potentials only chose its wavevectors and screened its stability."], "values": {"bulk modulus": 107}, "details": {"bulk modulus": "and 114.1 at 0 K without vibrations"}, "minus_measured": {"bulk modulus": -10}, "vCPU_hours": 1.4, "longest_run": "Our DFT code, r²SCAN single point (12 atoms, 168 k-points): 27 s on 16 vCPUs (AMD EPYC)"}, {"method": "SCAN", "program": "VASP 6.6.1", "structure_from": "SCAN", "calculation": "small strains", "values": {"bulk modulus": 117, "isotropic Young's modulus": 144}, "minus_measured": {"bulk modulus": 0, "isotropic Young's modulus": 34}}], "hybrid functionals": [{"method": "HSE06", "program": "our DFT code", "structure_from": "HSE06", "calculation": "small strains in HSE06", "notes": ["Our DFT code strained the relaxed crystal in HSE06. Its stresses are corrected for a coarse k-mesh by runs of r²SCAN."], "caution": "Some of these results are doubtful; see the notes after them.", "values": {"bulk modulus": 103, "isotropic Young's modulus": 94.3}, "minus_measured": {"bulk modulus": -14, "isotropic Young's modulus": -15.6}, "vCPU_hours": 4.2, "longest_run": "Our DFT code, HSE06 single point for the elastic constants (6 atoms, 7×7×7 k-mesh): 3.5 min on 16 vCPUs (Intel Xeon)", "notes_on_the_results": {"notes": ["r²SCAN has next to no gap there, so that correction is rough.", "With 343 k-points on the coarse mesh in place of 216, the bulk and shear moduli are 103 and 37.4 GPa, and single strains' stiffnesses move by up to 37%."]}}, {"method": "HSE06+D3", "program": "our DFT code", "structure_from": "HSE06+D3", "calculation": "small strains in HSE06", "caution": "Some of these results are doubtful; see the notes after them.", "values": {"bulk modulus": 116}, "minus_measured": {"bulk modulus": -1}, "vCPU_hours": 3.8, "longest_run": "Our DFT code, HSE06+D3 relaxation in a fixed cell for the elastic constants (6 atoms, 5×5×5 k-mesh, 4 steps): 2.9 min on 16 vCPUs (AMD EPYC)", "notes_on_the_results": {"notes": ["The stiffness against some strain depends too strongly on the k-mesh.", "With 216 k-points on the coarse mesh in place of 125, the bulk and shear moduli are 117 and 39.5 GPa, and single strains' stiffnesses move by up to 155%."]}}, {"method": "HSEsol", "program": "our DFT code", "structure_from": "HSEsol", "calculation": "small strains in a hybrid", "notes": ["Our DFT code strained the relaxed crystal in HSEsol. Its stresses are corrected for a coarse k-mesh by runs of r²SCAN."], "caution": "Some of these results are doubtful; see the notes after them.", "values": {"bulk modulus": 110, "isotropic Young's modulus": 102}, "minus_measured": {"bulk modulus": -7, "isotropic Young's modulus": -8}, "vCPU_hours": 5.0, "longest_run": "Our DFT code, HSEsol relaxation in a fixed cell for the elastic constants (6 atoms, 6×6×6 k-mesh, 5 steps): 5.4 min on 16 vCPUs (Intel Xeon)", "notes_on_the_results": {"notes": ["r²SCAN has next to no gap there, so that correction is rough.", "With 343 k-points on the coarse mesh in place of 216, the bulk and shear moduli are 109 and 40.3 GPa, and single strains' stiffnesses move by up to 32%."]}}, {"method": "r²SCAN0", "program": "our DFT code", "structure_from": "r²SCAN0", "calculation": "small strains in a hybrid", "caution": "Some of these results are doubtful; see the notes after them.", "values": {"bulk modulus": 115}, "minus_measured": {"bulk modulus": -2}, "vCPU_hours": 4.6, "longest_run": "Our DFT code, r²SCAN0 relaxation in a fixed cell for the elastic constants (6 atoms, 6×6×6 k-mesh, 4 steps): 4.9 min on 16 vCPUs (Intel Xeon)", "notes_on_the_results": {"notes": ["The stiffness against some strain depends too strongly on the k-mesh.", "With 343 k-points on the coarse mesh in place of 216, the bulk and shear moduli are 113 and 40.8 GPa, and single strains' stiffnesses move by up to 2318%."]}}, {"method": "r²SCANh", "program": "our DFT code", "structure_from": "r²SCANh", "calculation": "small strains in a hybrid", "notes": ["Our DFT code strained the relaxed crystal in r²SCANh. Its stresses are corrected for a coarse k-mesh by runs of r²SCAN.", "With unscreened exchange a metal's shear constants may be further off."], "caution": "Some of these results are doubtful; see the notes after them.", "values": {"bulk modulus": 115, "isotropic Young's modulus": 102}, "minus_measured": {"bulk modulus": -2, "isotropic Young's modulus": -8}, "vCPU_hours": 3.8, "longest_run": "Our DFT code, r²SCAN relaxation in a fixed cell for the elastic constants (6 atoms, 14×14×14 k-mesh, 4 steps): 2.5 min on 16 vCPUs (Intel Xeon)", "notes_on_the_results": {"notes": ["r²SCAN has next to no gap there, so that correction is rough.", "With 343 k-points on the coarse mesh in place of 216, the bulk and shear moduli are 115 and 42.7 GPa, and single strains' stiffnesses move by up to 49%."]}}], "the RPA": [{"method": "RPA", "program": "VASP 6.6.1; our DFT code", "structure_from": "r²SCAN", "calculation": "the RPA on the bulk modulus", "uncertainty_of_the_calculation": {"bulk modulus": 13.3}, "values": {"bulk modulus": 96.0}, "minus_measured": {"bulk modulus": -21.0}}]}, "without_a_value": [{"methods": ["AFQMC on the volume, on r²SCAN in our DFT code"], "why": "Our set-up doesn't run it: As it's set up here, AFQMC walks closed shells at one k-point, so it takes only an insulator without moments, and this crystal isn't one."}, {"methods": ["small strains in a hybrid, on PBE0 in our DFT code"], "why": "It ran, and gave no value of this that we count. Its report says: There are no reliable elastic constants in PBE0. The stiffness against some strain depends too strongly on the k-mesh."}, {"methods": ["small strains in a hybrid, on B3LYP in our DFT code"], "why": "It ran, and gave no value of this that we count. Its report says: The crystal is mechanically unstable, and has no moduli: the strain ε₄ lowers its energy."}]}